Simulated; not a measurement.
{"formula": "CrB2", "space_group": "P6/mmm", "property": "magnetic order and moments", "units": {"spin moment of Cr": "μB"}, "notes": ["A real order can be non-collinear, or repeat over a longer distance than any of the few arrangements that are calculated.", "An ordered moment that is measured by neutrons includes the orbital part, and in an antiferromagnet is lowered by zero-point fluctuations of the spins, while a calculated one is the spin within a sphere.", "An atom's calculated moment is the spin within a sphere whose radius is about 0.4 of its shortest bond. That isn't what is measured: in an ionic crystal it leaves out part of the ion's spin, a tenth in one test. So no difference from a measured moment is worked out.", "A calculated order is given here only by its sort, so an antiferromagnetic one may have another pattern than the measured one.", "The measured volume is a single paper's, mostly at room temperature, and other papers' can differ from it by 1 or 2%.", "A ground state's magnetic order is among collinear orders.", "A ground state's spin moment of Cr is of the spin within an atomic sphere.", "A hybrid's magnetic order is among a few collinear orders from r²SCAN's search.", "The starting structure is a measured one from the Crystallography Open Database, with 3 atoms in the primitive cell.", "Each ground state has the lowest of a few collinear magnetic orders, which needn't be the real crystal's.", "A method without structure_from relaxed the crystal itself. Its time sums all of its runs on this crystal, with any search of magnetic orders. A method with structure_from starts from that ground state, whose runs its time leaves out, and so does one with relaxed_again_from, which then relaxes the crystal by its own method. Runs on elements and free atoms, which many crystals share, are mostly left out too. Machines differ, so like runs' times can differ severalfold. K-points are counted before symmetry."], "caution": "Some of these results are doubtful; see the notes after them.", "measured": [{"quantity": "magnetic order", "value": "antiferromagnetic", "conditions": "in a cycloidal pattern, by neutron scattering, at low temperature", "source": "quoted by Bauer et al., arXiv:1412.1629, 2014"}, {"quantity": "ordered moment of Cr", "value": 0.5, "conditions": "in a cycloidal order, by neutron scattering, on a very thin sample", "source": "quoted by Bauer et al., arXiv:1412.1629, 2014"}], "calculated": {"the local density approximation": [{"method": "LDA", "program": "our DFT code", "qualified_as": {"magnetic order": "undecided"}, "values": {"magnetic order": "antiferromagnetic", "spin moment of Cr": 0.53}, "volume_above_measured_percent": -8.3, "vCPU_hours": 0.89, "longest_run": "Our DFT code, LDA single point (6 atoms, 5,808 k-points, spin-polarised): 39 s on 4 vCPUs (Intel Xeon)"}], "GGAs": [{"method": "AM05", "program": "VASP 6.6.1", "values": {"magnetic order": "antiferromagnetic", "spin moment of Cr": 0.86}, "volume_above_measured_percent": -6.1}, {"method": "BLYP", "program": "our DFT code", "caution": "Some of these results are doubtful; see the notes after them.", "values": {"magnetic order": "antiferromagnetic", "spin moment of Cr": 1.37}, "volume_above_measured_percent": 2.2, "vCPU_hours": 0.33, "longest_run": "Our DFT code, BLYP relaxation (6 atoms, 792 k-points, spin-polarised, 5 steps): 26 s on 4 vCPUs (Intel Xeon)", "notes_on_the_results": {"notes": ["The order that is lowest in the list has no final run to set against this one, so the pattern of the opposed spins is in doubt."]}}, {"method": "PBE", "program": "VASP 6.6.1", "values": {"magnetic order": "antiferromagnetic", "spin moment of Cr": 1.19}, "volume_above_measured_percent": -1.6}, {"method": "PBE", "program": "our DFT code", "values": {"magnetic order": "antiferromagnetic", "spin moment of Cr": 1.19}, "volume_above_measured_percent": -1.7, "vCPU_hours": 1.3, "longest_run": "Our DFT code, PBE single point (12 atoms, 3,168 k-points, spin-polarised): 54 s on 16 vCPUs (AMD EPYC)"}, {"method": "PBEsol", "program": "our DFT code", "values": {"magnetic order": "antiferromagnetic", "spin moment of Cr": 1.02}, "volume_above_measured_percent": -4.4, "vCPU_hours": 1.6, "longest_run": "Our DFT code, PBEsol single point (6 atoms, 6,912 k-points, spin-polarised): 91 s on 4 vCPUs (Intel Xeon)"}, {"method": "PBEsol", "program": "VASP 6.6.1", "values": {"magnetic order": "antiferromagnetic", "spin moment of Cr": 0.87}, "volume_above_measured_percent": -4.9}, {"method": "revPBE", "program": "our DFT code", "values": {"magnetic order": "antiferromagnetic", "spin moment of Cr": 1.33}, "volume_above_measured_percent": 0.2, "vCPU_hours": 1.2, "longest_run": "Our DFT code, revPBE single point (12 atoms, 3,168 k-points, spin-polarised): 73 s on 16 vCPUs (AMD EPYC)"}, {"method": "RPBE", "program": "our DFT code", "caution": "Some of these results are doubtful; see the notes after them.", "values": {"magnetic order": "antiferromagnetic", "spin moment of Cr": 1.37}, "volume_above_measured_percent": 0.8, "vCPU_hours": 0.65, "longest_run": "Our DFT code, RPBE relaxation (6 atoms, 792 k-points, spin-polarised, 5 steps): 66 s on 4 vCPUs (Intel Xeon)", "notes_on_the_results": {"notes": ["The order that is lowest in the list has no final run to set against this one, so the pattern of the opposed spins is in doubt."]}}], "GGAs with dispersion forces": [{"method": "BEEF-vdW", "program": "VASP 6.6.1", "values": {"magnetic order": "antiferromagnetic", "spin moment of Cr": 1.37}, "volume_above_measured_percent": -0.9}, {"method": "optB86b-vdW", "program": "VASP 6.6.1", "values": {"magnetic order": "antiferromagnetic", "spin moment of Cr": 1.17}, "volume_above_measured_percent": -2.3}, {"method": "optB88-vdW", "program": "VASP 6.6.1", "values": {"magnetic order": "antiferromagnetic", "spin moment of Cr": 1.24}, "volume_above_measured_percent": -1.1}, {"method": "PBE+D3", "program": "our DFT code", "values": {"magnetic order": "antiferromagnetic", "spin moment of Cr": 1.09}, "volume_above_measured_percent": -4.4, "vCPU_hours": 1.4, "longest_run": "Our DFT code, PBE+D3 single point (12 atoms, 3,456 k-points, spin-polarised): 48 s on 16 vCPUs (AMD EPYC)"}, {"method": "rev-vdW-DF2", "program": "VASP 6.6.1", "values": {"magnetic order": "antiferromagnetic", "spin moment of Cr": 1.14}, "volume_above_measured_percent": -2.4}, {"method": "revPBE+D3", "program": "our DFT code", "values": {"magnetic order": "antiferromagnetic", "spin moment of Cr": 1.09}, "volume_above_measured_percent": -5.6, "vCPU_hours": 2.3, "longest_run": "Our DFT code, revPBE+D3 single point with band energies (12 atoms, 3,456 k-points, bands at 390 k-points, spin-polarised): 85 s on 16 vCPUs (AMD EPYC)"}, {"method": "rVV10", "program": "VASP 6.6.1", "values": {"magnetic order": "antiferromagnetic", "spin moment of Cr": 1.1}, "volume_above_measured_percent": -1.2}, {"method": "vdW-DF-cx", "program": "VASP 6.6.1", "values": {"magnetic order": "antiferromagnetic", "spin moment of Cr": 1.13}, "volume_above_measured_percent": -2.9}, {"method": "vdW-DF2", "program": "VASP 6.6.1", "values": {"magnetic order": "antiferromagnetic", "spin moment of Cr": 1.33}, "volume_above_measured_percent": 2.7}, {"method": "vdW-DF3-opt2", "program": "VASP 6.6.1", "values": {"magnetic order": "antiferromagnetic", "spin moment of Cr": 1.12}, "volume_above_measured_percent": -2.8}], "meta-GGAs": [{"method": "LAK", "program": "VASP 6.6.1", "qualified_as": {"magnetic order": "undecided"}, "values": {"magnetic order": "ferromagnetic", "spin moment of Cr": 2.13}, "volume_above_measured_percent": 2.8}, {"method": "MS2", "program": "VASP 6.6.1", "notes": ["In our tests on magnetic metals, MS2's runs in VASP on one structure settled in states up to 0.17 eV per atom apart."], "values": {"magnetic order": "antiferromagnetic", "spin moment of Cr": 1.52}, "volume_above_measured_percent": -1.2}, {"method": "revTPSS", "program": "VASP 6.6.1", "caution": "Some of these results are doubtful; see the notes after them.", "values": {"magnetic order": "antiferromagnetic", "spin moment of Cr": 1.3}, "volume_above_measured_percent": -3.3}, {"method": "r²SCAN", "program": "our DFT code", "notes": ["In our tests r²SCAN made most magnetic metals' net moments too large, a few by over half. A weak moment can be several times too large, and even a large one may not be real."], "caution": "Some of these results are doubtful; see the notes after them.", "values": {"magnetic order": "antiferromagnetic", "spin moment of Cr": 1.91}, "volume_above_measured_percent": 0.0, "vCPU_hours": 0.73, "longest_run": "Our DFT code, r²SCAN relaxation (6 atoms, 882 k-points, spin-polarised, 5 steps): 82 s on 4 vCPUs (Intel Xeon)"}, {"method": "r²SCAN", "program": "VASP 6.6.1", "notes": ["In our tests r²SCAN made most magnetic metals' net moments too large, a few by over half. A weak moment can be several times too large, and even a large one may not be real."], "caution": "Some of these results are doubtful; see the notes after them.", "values": {"magnetic order": "antiferromagnetic", "spin moment of Cr": 1.91}, "volume_above_measured_percent": 0.2}, {"method": "r²SCAN", "program": "ABINIT 10.8.3", "notes": ["In our tests r²SCAN made most magnetic metals' net moments too large, a few by over half. A weak moment can be several times too large, and even a large one may not be real."], "caution": "Some of these results are doubtful; see the notes after them.", "values": {"magnetic order": "antiferromagnetic", "spin moment of Cr": 1.91}, "volume_above_measured_percent": 0.0}, {"method": "r²SCAN+D3", "program": "our DFT code", "notes": ["In our tests, without D3, r²SCAN made most magnetic metals' net moments too large, a few by over half. A weak moment can be several times too large, and even a large one may not be real."], "caution": "Some of these results are doubtful; see the notes after them.", "values": {"magnetic order": "antiferromagnetic", "spin moment of Cr": 1.85}, "volume_above_measured_percent": -1.4, "vCPU_hours": 0.77, "longest_run": "Our DFT code, r²SCAN+D3 single point (6 atoms, 1,848 k-points, spin-polarised): 45 s on 4 vCPUs (Intel Xeon)"}, {"method": "r²SCAN+D4", "program": "our DFT code", "notes": ["In our tests, without D4, r²SCAN made most magnetic metals' net moments too large, a few by over half. A weak moment can be several times too large, and even a large one may not be real."], "caution": "Some of these results are doubtful; see the notes after them.", "values": {"magnetic order": "antiferromagnetic", "spin moment of Cr": 1.85}, "volume_above_measured_percent": -1.3, "vCPU_hours": 0.6, "longest_run": "Our DFT code, r²SCAN+D4 relaxation (6 atoms, 882 k-points, spin-polarised, 6 steps): 51 s on 4 vCPUs (Intel Xeon)"}, {"method": "r²SCAN+rVV10", "program": "our DFT code", "notes": ["In our tests, without rVV10, r²SCAN made most magnetic metals' net moments too large, a few by over half. A weak moment can be several times too large, and even a large one may not be real."], "caution": "Some of these results are doubtful; see the notes after them.", "values": {"magnetic order": "antiferromagnetic", "spin moment of Cr": 1.88}, "volume_above_measured_percent": -0.5, "vCPU_hours": 1.0, "longest_run": "Our DFT code, r²SCAN+rVV10 relaxation (6 atoms, 810 k-points, spin-polarised, 7 steps): 51 s on 16 vCPUs (AMD EPYC)"}, {"method": "SCAN", "program": "VASP 6.6.1", "caution": "Some of these results are doubtful; see the notes after them.", "values": {"magnetic order": "antiferromagnetic", "spin moment of Cr": 1.9}, "volume_above_measured_percent": -0.7}], "hybrid functionals": [{"method": "B3LYP", "program": "our DFT code", "qualified_as": {"magnetic order": "undecided"}, "notes": ["In a magnetic alloy or element, B3LYP has several states of the d orbitals, and one of lower symmetry may lie below this one. In our tests in HSE06 one did in four of eight such metals, by 0.04 to 0.21 eV per atom. Opposed spins can themselves lower the symmetry and reach such a state, so the difference between the two orders may be off by as much."], "values": {"magnetic order": "ferromagnetic", "spin moment of Cr": 2.32}, "volume_above_measured_percent": 3.8, "vCPU_hours": 10, "longest_run": "Our DFT code, B3LYP relaxation (6 atoms, 540 k-points, spin-polarised, 6 steps): 18 min on 16 vCPUs (AMD EPYC)"}, {"method": "HSE06", "program": "our DFT code", "qualified_as": {"magnetic order": "undecided"}, "notes": ["In a magnetic alloy or element, HSE06 has several states of the d orbitals, and one of lower symmetry may lie below this one. In our tests in HSE06 one did in four of eight such metals, by 0.04 to 0.21 eV per atom. Opposed spins can themselves lower the symmetry and reach such a state, so the difference between the two orders may be off by as much."], "values": {"magnetic order": "ferromagnetic", "spin moment of Cr": 2.35}, "volume_above_measured_percent": 1.5, "vCPU_hours": 6.9, "longest_run": "Our DFT code, HSE06 relaxation (6 atoms, 540 k-points, spin-polarised, 6 steps): 12 min on 16 vCPUs (AMD EPYC)"}, {"method": "HSE06+D3", "program": "our DFT code", "qualified_as": {"magnetic order": "undecided"}, "notes": ["In a magnetic alloy or element, HSE06+D3 has several states of the d orbitals, and one of lower symmetry may lie below this one. In our tests in HSE06 one did in four of eight such metals, by 0.04 to 0.21 eV per atom. Opposed spins can themselves lower the symmetry and reach such a state, so the difference between the two orders may be off by as much."], "values": {"magnetic order": "ferromagnetic", "spin moment of Cr": 2.27}, "volume_above_measured_percent": -1.9, "vCPU_hours": 6.8, "longest_run": "Our DFT code, HSE06+D3 relaxation (6 atoms, 540 k-points, spin-polarised, 5 steps): 10 min on 16 vCPUs (AMD EPYC)"}, {"method": "HSEsol", "program": "our DFT code", "qualified_as": {"magnetic order": "undecided"}, "notes": ["In a magnetic alloy or element, HSEsol has several states of the d orbitals, and one of lower symmetry may lie below this one. In our tests in HSE06 one did in four of eight such metals, by 0.04 to 0.21 eV per atom. Opposed spins can themselves lower the symmetry and reach such a state, so the difference between the two orders may be off by as much."], "values": {"magnetic order": "ferromagnetic", "spin moment of Cr": 2.27}, "volume_above_measured_percent": -0.8, "vCPU_hours": 7.3, "longest_run": "Our DFT code, HSEsol relaxation (6 atoms, 540 k-points, spin-polarised, 5 steps): 12 min on 16 vCPUs (AMD EPYC)"}, {"method": "PBE0", "program": "our DFT code", "qualified_as": {"magnetic order": "undecided"}, "notes": ["In a magnetic alloy or element, PBE0 has several states of the d orbitals, and one of lower symmetry may lie below this one. In our tests in HSE06 one did in four of eight such metals, by 0.04 to 0.21 eV per atom. Opposed spins can themselves lower the symmetry and reach such a state, so the difference between the two orders may be off by as much."], "values": {"magnetic order": "ferromagnetic", "spin moment of Cr": 2.36}, "volume_above_measured_percent": 1.3, "vCPU_hours": 11, "longest_run": "Our DFT code, PBE0 relaxation (6 atoms, 540 k-points, spin-polarised, 6 steps): 20 min on 16 vCPUs (AMD EPYC)"}, {"method": "r²SCAN0", "program": "our DFT code", "qualified_as": {"magnetic order": "undecided"}, "notes": ["In a magnetic alloy or element, r²SCAN0 has several states of the d orbitals, and one of lower symmetry may lie below this one. In our tests in HSE06 one did in four of eight such metals, by 0.04 to 0.21 eV per atom. Opposed spins can themselves lower the symmetry and reach such a state, so the difference between the two orders may be off by as much."], "values": {"magnetic order": "ferromagnetic", "spin moment of Cr": 2.47}, "volume_above_measured_percent": 1.7, "vCPU_hours": 8.7, "longest_run": "Our DFT code, r²SCAN0 relaxation (6 atoms, 540 k-points, spin-polarised, 6 steps): 7.2 min on 16 vCPUs (AMD EPYC)"}, {"method": "r²SCANh", "program": "our DFT code", "qualified_as": {"magnetic order": "undecided"}, "notes": ["In a magnetic alloy or element, r²SCANh has several states of the d orbitals, and one of lower symmetry may lie below this one. In our tests in HSE06 one did in four of eight such metals, by 0.04 to 0.21 eV per atom. Opposed spins can themselves lower the symmetry and reach such a state, so the difference between the two orders may be off by as much."], "values": {"magnetic order": "antiferromagnetic", "spin moment of Cr": 2.29}, "volume_above_measured_percent": 1.4, "vCPU_hours": 6.8, "longest_run": "Our DFT code, r²SCANh relaxation (6 atoms, 540 k-points, spin-polarised, 6 steps): 11 min on 16 vCPUs (AMD EPYC)"}]}, "without_a_value": [{"methods": ["PBE+U in our DFT code"], "why": "Our set-up doesn't run it: PBE+U's Hubbard U and elements' energies were fitted to oxides, and don't hold in an alloy."}, {"methods": ["r²SCAN-L in VASP"], "why": "It gave no result. The electrons settled in another state when the bands were calculated."}, {"methods": ["OFR2 in VASP"], "why": "Our set-up doesn't run it."}], "notes_on_the_results": {"notes_on_several_methods": [{"methods": ["revTPSS", "r²SCAN", "r²SCAN+D3", "r²SCAN+D4", "r²SCAN+rVV10", "SCAN"], "note": "By our own fit to the orders' energies, the couplings compete. So a non-collinear order, which this search leaves out, may be lower."}]}}